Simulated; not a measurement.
{"formula": "FeI2", "space_group": "P-3m1", "property": "formation and cohesive energy", "units": {"formation energy": "eV per atom", "cohesive energy": "eV per atom"}, "notes": ["A measured enthalpy of formation is usually for about 298 K, and from the elements in their standard states. It includes zero-point motion and the heat that the compound and its elements take up from 0 K, which a calculated formation energy leaves out.", "The measured volume is a single paper's, mostly at room temperature, and other papers' can differ from it by 1 or 2%.", "The starting structure is a calculated one from the Materials Project, with 3 atoms in the primitive cell.", "The ground states with a U are in r²SCAN+U+rVV10 (U = 2.5 eV on Fe) and PBE+U (U = 3.5 eV on Fe).", "Each ground state has the lowest of a few collinear magnetic orders, which needn't be the real crystal's.", "A method without structure_from relaxed the crystal itself. Its time sums all of its runs on this crystal, with any search of magnetic orders. A method with structure_from starts from that ground state, whose runs its time leaves out, and so does one with relaxed_again_from, which then relaxes the crystal by its own method. Runs on elements and free atoms, which many crystals share, are mostly left out too. Machines differ, so like runs' times can differ severalfold. K-points are counted before symmetry."], "notes_on_several_methods": [{"methods": ["BLYP", "PBE", "PBEsol", "revPBE", "optB88-vdW", "PBE+D3", "rev-vdW-DF2", "revPBE+D3", "rVV10", "vdW-DF-cx", "vdW-DF3-opt2"], "note": "The ground state's runs didn't search the filling of the open d or f shell, so a state of lower energy, perhaps with a gap, may have been missed."}], "caution": "Some of these results are doubtful; see the notes after them.", "measured": [{"quantity": "enthalpy of formation", "value": -0.408, "conditions": "at 298 K, by solution calorimetry, taken here to be of the form with space group P-3m1", "source": "assessed by Parker and Khodakovskii, Journal of Physical and Chemical Reference Data, 1995"}, {"quantity": "cohesive energy", "value": 2.58, "conditions": "as an enthalpy, which we made from the first enthalpy of formation above and the elements' measured enthalpies of atomisation at 298 K", "source": "for the elements, McBride et al., NASA Glenn Coefficients for Calculating Thermodynamic Properties of Individual Species, 2002; Cox et al., CODATA Key Values for Thermodynamics, 1989", "remark": "Vibrations, and the free atoms' spin–orbit coupling, usually put such a value below the cohesive energy that is calculated without them, most of all with light or with heavy elements."}], "calculated": {"the local density approximation": [{"method": "LDA", "program": "our DFT code", "notes": ["Its PAW files were made for PBE, and in tests two programs' LDA formation energies typically differed by 0.01 eV per atom, and by 0.02 in oxides."], "values": {"formation energy": 0.042}, "minus_measured": {"formation energy": 0.45}, "volume_above_measured_percent": -23.0, "magnetic_order": "none", "vCPU_hours": 1.1, "longest_run": "Our DFT code, LDA relaxation (3 atoms, 2,890 k-points, spin-polarised, 4 steps): 76 s on 16 vCPUs (AMD EPYC)"}], "GGAs": [{"method": "BLYP", "program": "our DFT code", "caution": "Some of these results are doubtful; see the notes after them.", "values": {"formation energy": -0.126}, "minus_measured": {"formation energy": 0.282}, "volume_above_measured_percent": 80.2, "magnetic_order": "ferromagnetic, undecided", "vCPU_hours": 3.2, "longest_run": "Our DFT code, BLYP relaxation, unconverged (3 atoms, 405 k-points, spin-polarised, 31 steps): 5.0 min on 4 vCPUs (Intel Xeon)", "notes_on_the_results": {"notes": ["Its relaxation moved far from the starting structure, so its bonding may differ from the real crystal's."]}}, {"method": "PBE", "program": "VASP 6.6.1", "values": {"formation energy": -0.09}, "minus_measured": {"formation energy": 0.318}, "volume_above_measured_percent": 11.4, "magnetic_order": "antiferromagnetic, undecided"}, {"method": "PBE", "program": "our DFT code", "values": {"formation energy": -0.095}, "minus_measured": {"formation energy": 0.313}, "volume_above_measured_percent": 11.2, "magnetic_order": "antiferromagnetic, undecided", "vCPU_hours": 1.4, "longest_run": "Our DFT code, PBE relaxation (3 atoms, 405 k-points, spin-polarised, 15 steps): 1.7 min on 4 vCPUs (Intel Xeon)"}, {"method": "PBEsol", "program": "our DFT code", "values": {"formation energy": -0.039}, "minus_measured": {"formation energy": 0.369}, "volume_above_measured_percent": -7.4, "magnetic_order": "antiferromagnetic", "vCPU_hours": 1.9, "longest_run": "Our DFT code, PBEsol relaxation (12 atoms, 338 k-points, spin-polarised, 6 steps): 1.8 min on 16 vCPUs (AMD EPYC)", "notes_on_the_results": {"notes": ["Its formation energy is from hcp Fe (space group P6_3/mmc, antiferromagnetic in PBEsol, unlike the real metal; PBEsol puts this form 37 meV per atom lower than bcc Fe) and solid I₂ (space group Cmce)."]}}, {"method": "PBEsol", "program": "VASP 6.6.1", "values": {"formation energy": -0.034}, "minus_measured": {"formation energy": 0.374}, "volume_above_measured_percent": -7.4, "magnetic_order": "antiferromagnetic", "notes_on_the_results": {"notes": ["Its formation energy is from hcp Fe (space group P6_3/mmc, antiferromagnetic in PBEsol, unlike the real metal; PBEsol puts this form 36 meV per atom lower than bcc Fe) and solid I₂ (space group Cmce)."]}}, {"method": "revPBE", "program": "our DFT code", "caution": "Some of these results are doubtful; see the notes after them.", "values": {"formation energy": -0.108}, "minus_measured": {"formation energy": 0.3}, "volume_above_measured_percent": 43.7, "magnetic_order": "ferromagnetic, undecided", "vCPU_hours": 2.1, "longest_run": "Our DFT code, revPBE relaxation (3 atoms, 405 k-points, spin-polarised, 21 steps): 3.4 min on 4 vCPUs (Intel Xeon)", "notes_on_the_results": {"notes": ["Its relaxation moved far from the starting structure, so its bonding may differ from the real crystal's."]}}, {"method": "RPBE", "program": "our DFT code", "caution": "Some of these results are doubtful; see the notes after them.", "values": {"formation energy": -0.118}, "minus_measured": {"formation energy": 0.29}, "volume_above_measured_percent": 34.0, "magnetic_order": "antiferromagnetic", "vCPU_hours": 6.2, "longest_run": "Our DFT code, RPBE relaxation (6 atoms, 1,024 k-points, spin-polarised, 8 steps): 4.1 min on 16 vCPUs (Intel Xeon)"}], "GGAs with dispersion forces": [{"method": "BEEF-vdW", "program": "VASP 6.6.1", "values": {"formation energy": -0.135}, "minus_measured": {"formation energy": 0.273}, "volume_above_measured_percent": 10.7, "magnetic_order": "antiferromagnetic, undecided"}, {"method": "optB88-vdW", "program": "VASP 6.6.1", "values": {"formation energy": -0.106}, "minus_measured": {"formation energy": 0.302}, "volume_above_measured_percent": -2.6, "magnetic_order": "antiferromagnetic"}, {"method": "PBE+D3", "program": "our DFT code", "caution": "Some of these results are doubtful; see the notes after them.", "values": {"formation energy": -0.13}, "minus_measured": {"formation energy": 0.278}, "volume_above_measured_percent": -5.9, "magnetic_order": "antiferromagnetic", "vCPU_hours": 1.1, "longest_run": "Our DFT code, PBE+D3 relaxation (3 atoms, 405 k-points, spin-polarised, 15 steps): 97 s on 4 vCPUs (Intel Xeon)"}, {"method": "rev-vdW-DF2", "program": "VASP 6.6.1", "values": {"formation energy": -0.079}, "minus_measured": {"formation energy": 0.329}, "volume_above_measured_percent": -5.2, "magnetic_order": "antiferromagnetic"}, {"method": "revPBE+D3", "program": "our DFT code", "caution": "Some of these results are doubtful; see the notes after them.", "values": {"formation energy": -0.194}, "minus_measured": {"formation energy": 0.214}, "volume_above_measured_percent": -7.6, "magnetic_order": "antiferromagnetic", "vCPU_hours": 1.4, "longest_run": "Our DFT code, revPBE+D3 relaxation (3 atoms, 405 k-points, spin-polarised, 19 steps): 2.6 min on 4 vCPUs (Intel Xeon)"}, {"method": "rVV10", "program": "VASP 6.6.1", "values": {"formation energy": -0.05}, "minus_measured": {"formation energy": 0.358}, "volume_above_measured_percent": -0.9, "magnetic_order": "antiferromagnetic, undecided"}, {"method": "vdW-DF-cx", "program": "VASP 6.6.1", "values": {"formation energy": -0.067}, "minus_measured": {"formation energy": 0.341}, "volume_above_measured_percent": -7.7, "magnetic_order": "antiferromagnetic"}, {"method": "vdW-DF3-opt2", "program": "VASP 6.6.1", "values": {"formation energy": -0.075}, "minus_measured": {"formation energy": 0.333}, "volume_above_measured_percent": -6.6, "magnetic_order": "antiferromagnetic"}], "meta-GGAs": [{"method": "MS2", "program": "VASP 6.6.1", "values": {"formation energy": -0.218}, "minus_measured": {"formation energy": 0.19}, "volume_above_measured_percent": -6.7, "magnetic_order": "none, undecided"}, {"method": "revTPSS", "program": "VASP 6.6.1", "notes": ["In our tests this functional took one or more elements, which it isn't run on, to energies that seem too low by over 0.1 eV per atom. A compound could do the same."], "values": {"formation energy": -0.093}, "minus_measured": {"formation energy": 0.315}, "volume_above_measured_percent": 24.7, "magnetic_order": "antiferromagnetic, undecided"}, {"method": "r²SCAN", "program": "our DFT code", "values": {"formation energy": -0.325, "cohesive energy": 2.72}, "minus_measured": {"formation energy": 0.083, "cohesive energy": 0.14}, "volume_above_measured_percent": 6.1, "magnetic_order": "antiferromagnetic", "vCPU_hours": 1.7, "longest_run": "Our DFT code, r²SCAN relaxation (3 atoms, 405 k-points, spin-polarised, 9 steps): 85 s on 4 vCPUs (AMD EPYC)"}, {"method": "r²SCAN+D3", "program": "our DFT code", "caution": "Some of these results are doubtful; see the notes after them.", "values": {"formation energy": -0.332}, "minus_measured": {"formation energy": 0.076}, "volume_above_measured_percent": -0.5, "magnetic_order": "antiferromagnetic, undecided", "vCPU_hours": 5.3, "longest_run": "Our DFT code, r²SCAN+D3 single point (6 atoms, 225 k-points, spin-polarised): 4.2 min on 16 vCPUs (AMD EPYC)"}, {"method": "r²SCAN+D4", "program": "our DFT code", "values": {"formation energy": -0.333}, "minus_measured": {"formation energy": 0.075}, "volume_above_measured_percent": 0.7, "magnetic_order": "antiferromagnetic, undecided", "vCPU_hours": 2.6, "longest_run": "Our DFT code, r²SCAN+D4 relaxation (12 atoms, 50 k-points, spin-polarised, 10 steps): 2.1 min on 16 vCPUs (Intel Xeon)"}, {"method": "r²SCAN+rVV10", "program": "our DFT code", "values": {"formation energy": -0.309, "cohesive energy": 2.92}, "minus_measured": {"formation energy": 0.099, "cohesive energy": 0.34}, "volume_above_measured_percent": -0.4, "magnetic_order": "antiferromagnetic", "vCPU_hours": 3.0, "longest_run": "Our DFT code, r²SCAN+rVV10 relaxation (3 atoms, 2,890 k-points, spin-polarised, 4 steps): 1.8 min on 16 vCPUs (Intel Xeon)"}, {"method": "r²SCAN+rVV10, corrected for spin–orbit coupling", "program": "our DFT code", "structure_from": "r²SCAN+rVV10", "spin_orbit_shift_from": {"formation energy": "r²SCAN+rVV10+SOC in our DFT code", "cohesive energy": "r²SCAN+rVV10+SOC in our DFT code"}, "values": {"formation energy": -0.247}, "minus_measured": {"formation energy": 0.161}, "vCPU_hours": 0.4, "longest_run": "Our DFT code, r²SCAN+rVV10+SOC single point with band energies (6 atoms, 60 k-points, bands at 12 k-points): 89 s on 16 vCPUs (AMD EPYC)"}, {"method": "r²SCAN, corrected for spin–orbit coupling", "program": "our DFT code", "structure_from": "r²SCAN", "spin_orbit_shift_from": {"formation energy": "r²SCAN+SOC in our DFT code", "cohesive energy": "r²SCAN+SOC in our DFT code"}, "values": {"formation energy": -0.26}, "minus_measured": {"formation energy": 0.148}, "vCPU_hours": 0.22, "longest_run": "Our DFT code, r²SCAN+SOC single point with band energies (6 atoms, 60 k-points, bands at 12 k-points): 49 s on 16 vCPUs (AMD EPYC)"}], "functionals with a Hubbard U": [{"method": "PBE+U", "program": "our DFT code", "is_fitted_to_such_measurements": true, "notes": ["The reference energies of O₂, F₂, Cl₂ and each metal with a U, and most values of U, were fitted to measured formation enthalpies, which may have included this crystal's."], "values": {"formation energy": -0.402}, "minus_measured": {"formation energy": 0.006}, "volume_above_measured_percent": 19.5, "magnetic_order": "antiferromagnetic", "vCPU_hours": 3.7, "longest_run": "Our DFT code, PBE+U relaxation (6 atoms, 180 k-points, spin-polarised, 22 steps): 6.7 min on 16 vCPUs (AMD EPYC)"}, {"method": "r²SCAN+U+rVV10", "program": "our DFT code", "is_fitted_to_such_measurements": true, "notes": ["The reference energies of O₂, F₂, Cl₂ and each metal with a U, and most values of U, were fitted to measured formation enthalpies, which may have included this crystal's."], "values": {"formation energy": -0.431}, "minus_measured": {"formation energy": -0.023}, "volume_above_measured_percent": 1.7, "magnetic_order": "antiferromagnetic", "vCPU_hours": 1.5, "longest_run": "Our DFT code, r²SCAN+U+rVV10 relaxation (3 atoms, 144 k-points, spin-polarised, 11 steps): 3.0 min on 4 vCPUs (AMD EPYC)"}, {"method": "r²SCAN+U+rVV10, corrected for spin–orbit coupling", "program": "our DFT code", "structure_from": "r²SCAN+U+rVV10", "spin_orbit_shift_from": {"formation energy": "r²SCAN+U+rVV10+SOC in our DFT code"}, "is_fitted_to_such_measurements": true, "notes": ["The reference energies of O₂, F₂, Cl₂ and each metal with a U, and most values of U, were fitted to measured formation enthalpies, which may have included this crystal's."], "values": {"formation energy": -0.414}, "minus_measured": {"formation energy": -0.006}, "vCPU_hours": 2.0, "longest_run": "Our DFT code, r²SCAN+U+rVV10+SOC single point with band energies (6 atoms, 32 k-points, with a search for the band edges over many further k-points): 6.7 min on 16 vCPUs (Intel Xeon)"}], "hybrid functionals": [{"method": "B3LYP", "program": "our DFT code", "caution": "Some of these results are doubtful; see the notes after them.", "values": {"formation energy": -0.58}, "minus_measured": {"formation energy": -0.172}, "volume_above_measured_percent": 56.8, "magnetic_order": "antiferromagnetic, undecided", "vCPU_hours": 148, "longest_run": "Our DFT code, B3LYP relaxation (12 atoms, 48 k-points, spin-polarised, 18 steps): 3.3 h on 32 vCPUs (Intel Xeon)", "notes_on_the_results": {"notes": ["Its relaxation moved far from the starting structure, so its bonding may differ from the real crystal's."]}}, {"method": "HSE06", "program": "our DFT code", "values": {"formation energy": -0.643}, "minus_measured": {"formation energy": -0.235}, "volume_above_measured_percent": 14.1, "magnetic_order": "antiferromagnetic, undecided", "vCPU_hours": 80, "longest_run": "Our DFT code, HSE06 relaxation (12 atoms, 48 k-points, spin-polarised, 10 steps): 83 min on 32 vCPUs (AMD EPYC)"}, {"method": "HSE06+D3", "program": "our DFT code", "caution": "Some of these results are doubtful; see the notes after them.", "values": {"formation energy": -0.673}, "minus_measured": {"formation energy": -0.265}, "volume_above_measured_percent": -4.8, "magnetic_order": "antiferromagnetic, undecided", "vCPU_hours": 26, "longest_run": "Our DFT code, HSE06+D3 single point (6 atoms, 72 k-points, spin-polarised): 42 min on 16 vCPUs (Intel Xeon)"}, {"method": "HSEsol", "program": "our DFT code", "values": {"formation energy": -0.594}, "minus_measured": {"formation energy": -0.186}, "volume_above_measured_percent": 1.9, "magnetic_order": "antiferromagnetic, undecided", "vCPU_hours": 50, "longest_run": "Our DFT code, HSEsol relaxation (12 atoms, 48 k-points, spin-polarised, 6 steps): 49 min on 32 vCPUs (Intel Xeon)"}, {"method": "PBE0", "program": "our DFT code", "values": {"formation energy": -0.653}, "minus_measured": {"formation energy": -0.245}, "volume_above_measured_percent": 14.3, "magnetic_order": "antiferromagnetic, undecided", "vCPU_hours": 82, "longest_run": "Our DFT code, PBE0 relaxation (12 atoms, 48 k-points, spin-polarised, 10 steps): 78 min on 32 vCPUs (AMD EPYC)"}, {"method": "r²SCAN0", "program": "our DFT code", "values": {"formation energy": -0.845}, "minus_measured": {"formation energy": -0.437}, "volume_above_measured_percent": 7.2, "magnetic_order": "ferrimagnetic, undecided", "vCPU_hours": 63, "longest_run": "Our DFT code, r²SCAN0 relaxation (12 atoms, 48 k-points, spin-polarised, 7 steps): 81 min on 32 vCPUs (Intel Xeon)"}, {"method": "HSE06, corrected for spin–orbit coupling", "program": "our DFT code", "structure_from": "HSE06", "spin_orbit_shift_from": {"formation energy": "r²SCAN+SOC in our DFT code"}, "values": {"formation energy": -0.691}, "minus_measured": {"formation energy": -0.283}, "vCPU_hours": 4.7, "longest_run": "Our DFT code, r²SCAN+SOC single point with band energies (12 atoms, 48 k-points, with a search for the band edges over many further k-points): 8.8 min on 16 vCPUs (AMD EPYC)"}]}, "without_a_value": [{"methods": ["AM05 in VASP", "r²SCAN in ABINIT", "r²SCAN-L in VASP", "OFR2 in VASP"], "why": "It gave no result. The electrons did not reach self-consistency."}, {"methods": ["vdW-DF2 in VASP", "LAK in VASP", "r²SCAN in VASP"], "why": "It gave no result. The electrons settled in another state when the bands were calculated."}, {"methods": ["optB86b-vdW in VASP"], "why": "It ran, and gave no value of this that we count. Its report says: Elemental Fe couldn't be calculated in optB86b-vdW, so there is no formation energy."}, {"methods": ["SCAN in VASP"], "why": "Our set-up doesn't run it."}, {"methods": ["AFQMC on cohesion"], "why": "Our set-up doesn't run it: As it's set up here, AFQMC walks closed shells at one k-point, so it takes only an insulator without moments, and this crystal isn't one."}, {"methods": ["diffusion Monte Carlo on cohesion"], "why": "Our set-up doesn't run it: As it's set up here, diffusion Monte Carlo takes only an insulator without moments, and this crystal isn't one."}, {"methods": ["the RPA on formation and cohesion"], "why": "It gave no result. On the k-mesh that its cell needs, one of the RPA's runs could outlast the 20 hours on 32 vCPUs that a run is given here."}, {"methods": ["BEEF-vdW's ensemble (compare: elements)"], "why": "It ran, and gave no value of this that we count."}, {"methods": ["a look by learned potentials"], "why": "It gave no result. PET-MAD is left out, since it learned from calculations without spin. PET-OMATPES and PET-OMat gave no structure, since the crystal's parts lie further apart than they can feel. MACE-MPA-0 alone isn't relied on, since it can hold a gap open that is too wide. Given the above, the following numbers count as no result, and can be far off. They come from the learned potentials' own relaxations, and not from DFT's. PET-MAD gave a volume of 28.65 Å³ per atom, a formation energy of −0.302 eV per atom and a height of −63 meV per atom above the lowest mixture. PET-OMATPES, which ended with a gap too wide for it to feel across, gave a volume of 32.64 Å³ per atom, a formation energy of −0.325 eV per atom and a height of −46 meV per atom above the lowest mixture. PET-OMat, which ended with a gap too wide for it to feel across, gave a volume of 34.41 Å³ per atom, a formation energy of −0.086 eV per atom and a height of 62 meV per atom above the lowest mixture. MACE-MPA-0 gave a volume of 35.59 Å³ per atom, a formation energy of −0.053 eV per atom and a height of 112 meV per atom above the lowest mixture. In MACE-MPA-0, PET-OMATPES and PET-OMat, the lowest mixture is 89% FeI₃ (from OQMD, space group P2_1/c) and 11% elemental Fe (space group Im-3m), by atoms. In PET-MAD, it is 89% FeI₃ (structure by analogy, space group R-3) and 11% elemental Fe (space group Im-3m), by atoms."}], "notes_on_the_results": {"notes_on_several_methods": [{"methods": ["BLYP", "revPBE", "RPBE", "B3LYP"], "note": "Its layers, chains or molecules are all but unbound in this functional, so its volume probably depends on where the relaxation stopped."}, {"methods": ["PBE+D3", "revPBE+D3", "r²SCAN+D3", "HSE06+D3"], "note": "D3's coefficients change steeply with this crystal's size, which may have given it a false cell, energy, modulus or magnetic order."}, {"methods": ["revTPSS", "PBE+U", "r²SCAN+U+rVV10", "r²SCAN+U+rVV10, corrected for spin–orbit coupling"], "note": "Its relaxed structure has space group C2/m."}]}}